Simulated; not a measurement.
{"formula": "LiCl", "space_group": "Fm-3m", "property": "heat capacity and entropy", "units": {"heat capacity": "J/(K·mol of atoms)", "standard entropy": "J/(K·mol of atoms)"}, "notes": ["A measured heat capacity is at constant pressure, and so tends to lie above one at constant volume. It also includes any share of the spins and of the conduction electrons.", "A measured entropy includes any share of the spins and of the conduction electrons, and what expansion adds, which a value at a fixed volume leaves out.", "The starting structure is a measured one from the Crystallography Open Database, with 2 atoms in the primitive cell.", "A method without structure_from relaxed the crystal itself. Its time sums all of its runs on this crystal, with any search of magnetic orders. A method with structure_from starts from that ground state, whose runs its time leaves out, and so does one with relaxed_again_from, which then relaxes the crystal by its own method. Runs on elements and free atoms, which many crystals share, are mostly left out too. Machines differ, so like runs' times can differ severalfold. K-points are counted before symmetry."], "measured": [{"quantity": "heat capacity", "value": 24.05, "conditions": "at 300 K", "source": "quoted by Nath et al., arXiv:1603.06924, 2016"}, {"quantity": "standard entropy", "value": 29.65, "conditions": "at 298 K", "source": "quoted by the CRC Handbook of Chemistry and Physics, 2000"}], "calculated": {"learned potentials": [{"method": "PET-MAD", "program": "the learned potential PET-MAD", "relaxed_again_from": "r²SCAN", "calculation": "harmonic phonons in a learned potential", "qualified_as": {"heat capacity": "harmonic, at constant volume, on a structure that the potential relaxed and DFT didn't, at 298 K", "standard entropy": "harmonic, on a structure that the potential relaxed and DFT didn't, at 298 K"}, "values": {"heat capacity": 23.0, "standard entropy": 29.3}, "minus_measured": {"heat capacity": -1.1, "standard entropy": -0.3}, "vCPU_hours": 0.033, "longest_run": "phonopy, phonon spectrum and thermal properties from given force constants (2 atoms): 2 s on 4 vCPUs (AMD EPYC)"}, {"method": "PET-MAD, quasi-harmonic to first order, at constant pressure, on a structure that the potential relaxed and DFT didn't, at 300 K", "program": "the learned potential PET-MAD", "relaxed_again_from": "r²SCAN", "calculation": "quasi-harmonic phonons in a learned potential", "values": {"heat capacity": 24.9}, "minus_measured": {"heat capacity": 0.8}, "vCPU_hours": 0.039, "longest_run": "The learned potential PET-MAD, relaxation, and quasi-harmonic phonons in supercells (2-atom unit cell): 26 s on 4 vCPUs (AMD EPYC)"}, {"method": "PET-OMAD", "program": "the learned potential PET-OMAD", "relaxed_again_from": "r²SCAN", "calculation": "harmonic phonons in a learned potential", "qualified_as": {"heat capacity": "harmonic, at constant volume, on a structure that the potential relaxed and DFT didn't, at 298 K", "standard entropy": "harmonic, on a structure that the potential relaxed and DFT didn't, at 298 K"}, "values": {"heat capacity": 23.0, "standard entropy": 29.1}, "minus_measured": {"heat capacity": -1.1, "standard entropy": -0.5}, "vCPU_hours": 0.019, "longest_run": "phonopy, phonon spectrum and thermal properties from given force constants (2 atoms): 2 s on 4 vCPUs (AMD EPYC)"}, {"method": "PET-OMAD, quasi-harmonic to first order, at constant pressure, on a structure that the potential relaxed and DFT didn't, at 300 K", "program": "the learned potential PET-OMAD", "relaxed_again_from": "r²SCAN", "calculation": "quasi-harmonic phonons in a learned potential", "values": {"heat capacity": 24.8}, "minus_measured": {"heat capacity": 0.8}, "vCPU_hours": 0.037, "longest_run": "The learned potential PET-OMAD, relaxation, and quasi-harmonic phonons in supercells (2-atom unit cell): 23 s on 4 vCPUs (AMD EPYC)"}, {"method": "PET-OMat", "program": "the learned potential PET-OMat", "relaxed_again_from": "r²SCAN", "calculation": "harmonic phonons in a learned potential", "qualified_as": {"heat capacity": "harmonic, at constant volume, on a structure that the potential relaxed and DFT didn't, at 298 K", "standard entropy": "harmonic, on a structure that the potential relaxed and DFT didn't, at 298 K"}, "values": {"heat capacity": 23.2, "standard entropy": 30.7}, "minus_measured": {"heat capacity": -0.9, "standard entropy": 1.1}, "vCPU_hours": 0.02, "longest_run": "phonopy, phonon spectrum and thermal properties from given force constants (2 atoms): 2 s on 4 vCPUs (AMD EPYC)"}, {"method": "PET-OMat, quasi-harmonic to first order, at constant pressure, on a structure that the potential relaxed and DFT didn't, at 300 K", "program": "the learned potential PET-OMat", "relaxed_again_from": "r²SCAN", "calculation": "quasi-harmonic phonons in a learned potential", "values": {"heat capacity": 25.7}, "minus_measured": {"heat capacity": 1.6}, "vCPU_hours": 0.036, "longest_run": "The learned potential PET-OMat, relaxation, and quasi-harmonic phonons in supercells (2-atom unit cell): 24 s on 4 vCPUs (AMD EPYC)"}], "GGAs": [{"method": "PBEsol, quasi-harmonic to first order, at constant pressure, with the electrons' part, if any, at 300 K, on the crystal relaxed again in that", "program": "The DFT code; the learned potential PET-OMAD; the learned potential PET-MAD; the learned potential PET-OMat", "relaxed_again_from": "r²SCAN", "calculation": "quasi-harmonic phonons", "notes": ["Learned potentials only chose its wavevectors and screened its stability."], "values": {"heat capacity": 25.0}, "minus_measured": {"heat capacity": 0.9}, "vCPU_hours": 0.13, "longest_run": "PBEsol single point (8 atoms, 84 k-points): 13 s on 4 vCPUs (Intel Xeon)"}], "meta-GGAs": [{"method": "r²SCAN, quasi-harmonic to first order, at constant pressure, with the electrons' part, if any, at 300 K", "program": "The DFT code; the learned potential PET-OMAD; the learned potential PET-MAD; the learned potential PET-OMat", "structure_from": "r²SCAN", "calculation": "quasi-harmonic phonons", "notes": ["Learned potentials only chose its wavevectors and screened its stability."], "values": {"heat capacity": 25.2}, "minus_measured": {"heat capacity": 1.1}, "vCPU_hours": 0.2, "longest_run": "r²SCAN single point (8 atoms, 84 k-points): 32 s on 4 vCPUs (Intel Xeon)"}]}}